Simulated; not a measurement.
{"formula": "KTaO3", "space_group": "Pm-3m", "property": "thermal conductivity of the lattice", "units": {"thermal conductivity of the lattice": "W/(m K)"}, "notes": ["Defects scatter too, so a real sample's value tends to lie below a perfect crystal's.", "The starting structure is a measured one from the Crystallography Open Database, with 5 atoms in the primitive cell.", "A method without structure_from relaxed the crystal itself. Its time sums all of its runs on this crystal, with any search of magnetic orders. A method with structure_from starts from that ground state, whose runs its time leaves out, and so does one with relaxed_again_from, which then relaxes the crystal by its own method. Runs on elements and free atoms, which many crystals share, are mostly left out too. Machines differ, so like runs' times can differ severalfold. K-points are counted before symmetry."], "measured": [{"quantity": "thermal conductivity of the lattice", "value": 13.1, "conditions": "at 300 K, by the flash method, on a single crystal", "source": "Tachibana et al., Applied Physics Express, 2024"}], "calculated": {"other methods": [{"method": "Slack's formula on r²SCAN's elastic constants, at 300 K", "program": "dft", "structure_from": "r²SCAN", "calculation": "Christoffel's equation for sound", "notes": ["This is Slack's formula, with a Grüneisen parameter that is only guessed from Poisson's ratio. No scattering of phonons was calculated, and it is often over twofold off."], "values": {"thermal conductivity of the lattice": 53.2}, "minus_measured": {"thermal conductivity of the lattice": 40.1}, "vCPU_hours": 0.0089, "longest_run": "r²SCAN relaxation in a fixed cell for the elastic constants (5 atoms, 250 k-points, 1 step): 4 s on 4 vCPUs (AMD EPYC)"}]}}